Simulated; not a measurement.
{"formula": "Tl3PS4", "space_group": "Pnma", "property": "cell", "units": {"volume": "Å³ per atom", "a": "Å", "b": "Å", "c": "Å"}, "notes": ["The measured volume is a single paper's, mostly at room temperature, and other papers' can differ from it by 1 or 2%.", "A calculated cell leaves out zero-point and thermal expansion, unless its method names them.", "The starting structure is a measured one from the Crystallography Open Database, with 32 atoms in the primitive cell.", "A method without structure_from relaxed the crystal itself. Its time sums all of its runs on this crystal, with any search of magnetic orders. A method with structure_from starts from that ground state, whose runs its time leaves out, and so does one with relaxed_again_from, which then relaxes the crystal by its own method. Runs on elements and free atoms, which many crystals share, are mostly left out too. Machines differ, so like runs' times can differ severalfold. K-points are counted before symmetry."], "caution": "Some of these results are doubtful; see the notes after them.", "measured": [{"quantity": "volume", "value": 26.52, "conditions": "at an unlisted temperature", "source": "Bulletin de la Societe Chimique de France, page 429, 1981; COD 1530880"}, {"quantity": "a", "value": 8.733, "conditions": "at an unlisted temperature", "source": "Bulletin de la Societe Chimique de France, page 429, 1981; COD 1530880"}, {"quantity": "b", "value": 10.849, "conditions": "at an unlisted temperature", "source": "Bulletin de la Societe Chimique de France, page 429, 1981; COD 1530880"}, {"quantity": "c", "value": 8.959, "conditions": "at an unlisted temperature", "source": "Bulletin de la Societe Chimique de France, page 429, 1981; COD 1530880"}], "calculated": {"the local density approximation": [{"method": "LDA", "program": "our DFT code", "values": {"volume": 24.43, "a": 8.55, "b": 10.396, "c": 8.796}, "minus_measured": {"volume": -2.09, "a": -0.183, "b": -0.453, "c": -0.163}, "volume_above_measured_percent": -7.9, "vCPU_hours": 0.54, "longest_run": "Our DFT code, LDA relaxation (32 atoms, 3×3×3 k-mesh, 9 steps): 40 s on 16 vCPUs (AMD EPYC)"}], "GGAs": [{"method": "AM05", "program": "VASP 6.6.1", "values": {"volume": 27.66, "a": 8.972, "b": 10.849, "c": 9.093}, "minus_measured": {"volume": 1.14, "a": 0.239, "b": 0.0, "c": 0.134}, "volume_above_measured_percent": 4.3}, {"method": "BLYP", "program": "our DFT code", "caution": "Some of these results are doubtful; see the notes after them.", "values": {"volume": 34.52, "a": 9.781, "b": 11.824, "c": 9.55}, "minus_measured": {"volume": 8.0, "a": 1.048, "b": 0.975, "c": 0.591}, "volume_above_measured_percent": 30.1, "vCPU_hours": 0.5, "longest_run": "Our DFT code, BLYP single point with band energies (32 atoms, 8 k-points, bands at 29 k-points): 26 s on 16 vCPUs (Intel Xeon)"}, {"method": "PBE", "program": "VASP 6.6.1", "values": {"volume": 29.46, "a": 9.151, "b": 11.135, "c": 9.251}, "minus_measured": {"volume": 2.94, "a": 0.418, "b": 0.286, "c": 0.292}, "volume_above_measured_percent": 11.1}, {"method": "PBE", "program": "our DFT code", "values": {"volume": 29.47, "a": 9.151, "b": 11.139, "c": 9.251}, "minus_measured": {"volume": 2.95, "a": 0.418, "b": 0.29, "c": 0.292}, "volume_above_measured_percent": 11.1, "vCPU_hours": 0.46, "longest_run": "Our DFT code, PBE relaxation (32 atoms, 3×3×3 k-mesh, 9 steps): 41 s on 16 vCPUs (AMD EPYC)"}, {"method": "PBEsol", "program": "our DFT code", "values": {"volume": 25.98, "a": 8.733, "b": 10.641, "c": 8.947}, "minus_measured": {"volume": -0.54, "a": 0.0, "b": -0.208, "c": -0.012}, "volume_above_measured_percent": -2.0, "vCPU_hours": 0.32, "longest_run": "Our DFT code, PBEsol relaxation (32 atoms, 3×3×3 k-mesh, 9 steps): 19 s on 16 vCPUs (AMD EPYC)"}, {"method": "PBEsol", "program": "VASP 6.6.1", "values": {"volume": 25.99, "a": 8.737, "b": 10.64, "c": 8.949}, "minus_measured": {"volume": -0.53, "a": 0.004, "b": -0.209, "c": -0.01}, "volume_above_measured_percent": -2.0}, {"method": "revPBE", "program": "our DFT code", "caution": "Some of these results are doubtful; see the notes after them.", "values": {"volume": 34.5, "a": 9.539, "b": 12.149, "c": 9.527}, "minus_measured": {"volume": 7.98, "a": 0.806, "b": 1.3, "c": 0.568}, "volume_above_measured_percent": 30.1, "vCPU_hours": 0.72, "longest_run": "Our DFT code, revPBE relaxation (32 atoms, 3×3×3 k-mesh, 11 steps): 85 s on 16 vCPUs (Intel Xeon)"}, {"method": "RPBE", "program": "our DFT code", "caution": "Some of these results are doubtful; see the notes after them.", "values": {"volume": 36.65, "a": 9.57, "b": 12.716, "c": 9.637}, "minus_measured": {"volume": 10.13, "a": 0.837, "b": 1.867, "c": 0.678}, "volume_above_measured_percent": 38.2, "vCPU_hours": 0.74, "longest_run": "Our DFT code, RPBE relaxation (32 atoms, 3×3×3 k-mesh, 11 steps): 86 s on 16 vCPUs (Intel Xeon)"}], "GGAs with dispersion forces": [{"method": "BEEF-vdW", "program": "VASP 6.6.1", "values": {"volume": 30.68, "a": 9.22, "b": 11.377, "c": 9.361}, "minus_measured": {"volume": 4.16, "a": 0.487, "b": 0.528, "c": 0.402}, "volume_above_measured_percent": 15.7}, {"method": "optB86b-vdW", "program": "VASP 6.6.1", "values": {"volume": 26.73, "a": 8.79, "b": 10.784, "c": 9.025}, "minus_measured": {"volume": 0.21, "a": 0.057, "b": -0.065, "c": 0.066}, "volume_above_measured_percent": 0.8}, {"method": "optB88-vdW", "program": "VASP 6.6.1", "values": {"volume": 27.45, "a": 8.872, "b": 10.889, "c": 9.094}, "minus_measured": {"volume": 0.93, "a": 0.139, "b": 0.04, "c": 0.135}, "volume_above_measured_percent": 3.5}, {"method": "PBE+D3", "program": "our DFT code", "caution": "Some of these results are doubtful; see the notes after them.", "values": {"volume": 28.81, "a": 8.95, "b": 11.142, "c": 9.247}, "minus_measured": {"volume": 2.29, "a": 0.217, "b": 0.293, "c": 0.288}, "volume_above_measured_percent": 8.6, "vCPU_hours": 0.37, "longest_run": "Our DFT code, PBE+D3 relaxation (32 atoms, 3×3×3 k-mesh, 19 steps): 32 s on 16 vCPUs (AMD EPYC)", "notes_on_the_results": {"notes": ["D3's coefficients change steeply with this crystal's size, which may have given it a false cell, energy, modulus or magnetic order."]}}, {"method": "rev-vdW-DF2", "program": "VASP 6.6.1", "values": {"volume": 26.99, "a": 8.814, "b": 10.83, "c": 9.049}, "minus_measured": {"volume": 0.47, "a": 0.081, "b": -0.019, "c": 0.09}, "volume_above_measured_percent": 1.8}, {"method": "revPBE+D3", "program": "our DFT code", "caution": "Some of these results are doubtful; see the notes after them.", "values": {"volume": 32.76, "a": 9.316, "b": 11.687, "c": 9.63}, "minus_measured": {"volume": 6.24, "a": 0.583, "b": 0.838, "c": 0.671}, "volume_above_measured_percent": 23.5, "vCPU_hours": 0.48, "longest_run": "Our DFT code, revPBE+D3 relaxation (32 atoms, 3×3×3 k-mesh, 8 steps): 30 s on 16 vCPUs (AMD EPYC)", "notes_on_the_results": {"notes": ["D3's coefficients change steeply with this crystal's size, which may have given it a false cell, energy, modulus or magnetic order."]}}, {"method": "rVV10", "program": "VASP 6.6.1", "values": {"volume": 27.5, "a": 8.88, "b": 10.888, "c": 9.1}, "minus_measured": {"volume": 0.98, "a": 0.147, "b": 0.039, "c": 0.141}, "volume_above_measured_percent": 3.7}, {"method": "vdW-DF-cx", "program": "VASP 6.6.1", "values": {"volume": 26.05, "a": 8.716, "b": 10.675, "c": 8.961}, "minus_measured": {"volume": -0.47, "a": -0.017, "b": -0.174, "c": 0.002}, "volume_above_measured_percent": -1.8}, {"method": "vdW-DF2", "program": "VASP 6.6.1", "values": {"volume": 30.95, "a": 9.235, "b": 11.367, "c": 9.434}, "minus_measured": {"volume": 4.43, "a": 0.502, "b": 0.518, "c": 0.475}, "volume_above_measured_percent": 16.7}, {"method": "vdW-DF3-opt2", "program": "VASP 6.6.1", "values": {"volume": 26.64, "a": 8.773, "b": 10.776, "c": 9.015}, "minus_measured": {"volume": 0.12, "a": 0.04, "b": -0.073, "c": 0.056}, "volume_above_measured_percent": 0.4}], "meta-GGAs": [{"method": "LAK", "program": "VASP 6.6.1", "values": {"volume": 29.68, "a": 9.052, "b": 11.29, "c": 9.294}, "minus_measured": {"volume": 3.16, "a": 0.319, "b": 0.441, "c": 0.335}, "volume_above_measured_percent": 11.9}, {"method": "MS2", "program": "VASP 6.6.1", "values": {"volume": 27.2, "a": 8.883, "b": 10.804, "c": 9.07}, "minus_measured": {"volume": 0.68, "a": 0.15, "b": -0.045, "c": 0.111}, "volume_above_measured_percent": 2.6}, {"method": "OFR2", "program": "VASP 6.6.1", "values": {"volume": 26.49, "a": 8.781, "b": 10.741, "c": 8.987}, "minus_measured": {"volume": -0.03, "a": 0.048, "b": -0.108, "c": 0.028}, "volume_above_measured_percent": -0.1}, {"method": "revTPSS", "program": "VASP 6.6.1", "values": {"volume": 27.02, "a": 8.826, "b": 10.802, "c": 9.068}, "minus_measured": {"volume": 0.5, "a": 0.093, "b": -0.047, "c": 0.109}, "volume_above_measured_percent": 1.8}, {"method": "r²SCAN", "program": "our DFT code", "values": {"volume": 27.74, "a": 8.907, "b": 10.946, "c": 9.104}, "minus_measured": {"volume": 1.22, "a": 0.174, "b": 0.097, "c": 0.145}, "volume_above_measured_percent": 4.6, "vCPU_hours": 0.56, "longest_run": "Our DFT code, r²SCAN single point with band energies (32 atoms, 3×3×3 k-mesh, bands at 48 k-points): 38 s on 16 vCPUs (Intel Xeon)"}, {"method": "r²SCAN", "program": "VASP 6.6.1", "values": {"volume": 27.73, "a": 8.908, "b": 10.944, "c": 9.103}, "minus_measured": {"volume": 1.21, "a": 0.175, "b": 0.095, "c": 0.144}, "volume_above_measured_percent": 4.6}, {"method": "r²SCAN", "program": "ABINIT 10.8.3", "values": {"volume": 27.78, "a": 8.916, "b": 10.953, "c": 9.102}, "minus_measured": {"volume": 1.26, "a": 0.183, "b": 0.104, "c": 0.143}, "volume_above_measured_percent": 4.7}, {"method": "r²SCAN+D3", "program": "our DFT code", "values": {"volume": 26.69, "a": 8.785, "b": 10.787, "c": 9.013}, "minus_measured": {"volume": 0.17, "a": 0.052, "b": -0.062, "c": 0.054}, "volume_above_measured_percent": 0.6, "vCPU_hours": 0.46, "longest_run": "Our DFT code, r²SCAN+D3 single point with band energies (32 atoms, 3×3×3 k-mesh, bands at 48 k-points): 22 s on 16 vCPUs (AMD EPYC)"}, {"method": "r²SCAN+D4", "program": "our DFT code", "values": {"volume": 27.34, "a": 8.833, "b": 10.912, "c": 9.076}, "minus_measured": {"volume": 0.82, "a": 0.1, "b": 0.063, "c": 0.117}, "volume_above_measured_percent": 3.1, "vCPU_hours": 0.57, "longest_run": "Our DFT code, r²SCAN+D4 single point with band energies (32 atoms, 3×3×3 k-mesh, bands at 47 k-points): 39 s on 16 vCPUs (Intel Xeon)"}, {"method": "r²SCAN+rVV10", "program": "our DFT code", "values": {"volume": 26.47, "a": 8.758, "b": 10.754, "c": 8.992}, "minus_measured": {"volume": -0.05, "a": 0.025, "b": -0.095, "c": 0.033}, "volume_above_measured_percent": -0.2, "vCPU_hours": 0.7, "longest_run": "Our DFT code, r²SCAN+rVV10 single point with band energies (32 atoms, 3×3×3 k-mesh, bands at 48 k-points): 61 s on 16 vCPUs (Intel Xeon)"}, {"method": "r²SCAN-L", "program": "VASP 6.6.1", "values": {"volume": 27.98, "a": 8.915, "b": 11.002, "c": 9.13}, "minus_measured": {"volume": 1.46, "a": 0.182, "b": 0.153, "c": 0.171}, "volume_above_measured_percent": 5.5}, {"method": "SCAN", "program": "VASP 6.6.1", "values": {"volume": 27.31, "a": 8.859, "b": 10.845, "c": 9.096}, "minus_measured": {"volume": 0.79, "a": 0.126, "b": -0.004, "c": 0.137}, "volume_above_measured_percent": 3.0}], "hybrid functionals": [{"method": "B3LYP", "program": "our DFT code", "caution": "Some of these results are doubtful; see the notes after them.", "values": {"volume": 32.62, "a": 9.488, "b": 11.638, "c": 9.452}, "minus_measured": {"volume": 6.1, "a": 0.755, "b": 0.789, "c": 0.493}, "volume_above_measured_percent": 23.0, "vCPU_hours": 2.8, "longest_run": "Our DFT code, B3LYP relaxation (32 atoms, 8 k-points, 9 steps): 2.5 min on 32 vCPUs (Intel Xeon)"}, {"method": "HSE06", "program": "our DFT code", "values": {"volume": 28.99, "a": 9.047, "b": 11.138, "c": 9.206}, "minus_measured": {"volume": 2.47, "a": 0.314, "b": 0.289, "c": 0.247}, "volume_above_measured_percent": 9.3, "vCPU_hours": 1.8, "longest_run": "Our DFT code, HSE06 relaxation (32 atoms, 8 k-points, 6 steps): 71 s on 32 vCPUs (AMD EPYC)"}, {"method": "HSE06", "program": "VASP 6.6.1", "values": {"volume": 29.38, "a": 9.187, "b": 10.965, "c": 9.334}, "minus_measured": {"volume": 2.86, "a": 0.454, "b": 0.116, "c": 0.375}, "volume_above_measured_percent": 10.8}, {"method": "HSE06+D3", "program": "our DFT code", "values": {"volume": 25.72, "a": 8.663, "b": 10.637, "c": 8.93}, "minus_measured": {"volume": -0.8, "a": -0.07, "b": -0.212, "c": -0.029}, "volume_above_measured_percent": -3.1, "vCPU_hours": 2.8, "longest_run": "Our DFT code, HSE06+D3 relaxation (32 atoms, 8 k-points, 7 steps): 3.0 min on 32 vCPUs (Intel Xeon)"}, {"method": "HSEsol", "program": "our DFT code", "values": {"volume": 26.48, "a": 8.768, "b": 10.758, "c": 8.985}, "minus_measured": {"volume": -0.04, "a": 0.035, "b": -0.091, "c": 0.026}, "volume_above_measured_percent": -0.2, "vCPU_hours": 11, "longest_run": "Our DFT code, HSEsol relaxation (32 atoms, 8 k-points, 6 steps): 17 min on 32 vCPUs (Intel Xeon)"}, {"method": "PBE0", "program": "our DFT code", "values": {"volume": 28.86, "a": 9.029, "b": 11.122, "c": 9.196}, "minus_measured": {"volume": 2.34, "a": 0.296, "b": 0.273, "c": 0.237}, "volume_above_measured_percent": 8.8, "vCPU_hours": 1.6, "longest_run": "Our DFT code, PBE0 relaxation (32 atoms, 8 k-points, 7 steps): 83 s on 32 vCPUs (AMD EPYC)"}, {"method": "r²SCAN0", "program": "our DFT code", "values": {"volume": 27.89, "a": 8.891, "b": 11.015, "c": 9.115}, "minus_measured": {"volume": 1.37, "a": 0.158, "b": 0.166, "c": 0.156}, "volume_above_measured_percent": 5.2, "vCPU_hours": 1.9, "longest_run": "Our DFT code, r²SCAN0 relaxation (32 atoms, 8 k-points, 6 steps): 1.8 min on 32 vCPUs (Intel Xeon)"}, {"method": "r²SCANh", "program": "our DFT code", "values": {"volume": 27.8, "a": 8.9, "b": 10.974, "c": 9.108}, "minus_measured": {"volume": 1.28, "a": 0.167, "b": 0.125, "c": 0.149}, "volume_above_measured_percent": 4.8, "vCPU_hours": 1.7, "longest_run": "Our DFT code, r²SCANh relaxation (32 atoms, 8 k-points, 5 steps): 76 s on 32 vCPUs (Intel Xeon)"}]}, "notes_on_the_results": {"notes_on_several_methods": [{"methods": ["BLYP", "revPBE", "RPBE", "B3LYP"], "note": "Its relaxation moved far from the starting structure, so its bonding may differ from the real crystal's."}]}}